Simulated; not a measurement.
{"formula": "Si", "space_group": "Fd-3m", "property": "cell", "units": {"volume": "Å³ per atom", "a": "Å"}, "notes": ["The measured volume is a single paper's, mostly at room temperature, and other papers' can differ from it by 1 or 2%.", "A calculated cell leaves out zero-point and thermal expansion, unless its method names them.", "The starting structure is a measured one from the Crystallography Open Database, with 2 atoms in the primitive cell.", "A method without structure_from relaxed the crystal itself. Its time sums all of its runs on this crystal, with any search of magnetic orders. A method with structure_from starts from that ground state, whose runs its time leaves out, and so does one with relaxed_again_from, which then relaxes the crystal by its own method. Runs on elements and free atoms, which many crystals share, are mostly left out too. Machines differ, so like runs' times can differ severalfold. K-points are counted before symmetry."], "measured": [{"quantity": "volume", "value": 20.02, "conditions": "at an unlisted temperature", "source": "Nyman et al., Journal of the American Chemical Society, 2009; COD 4104917"}, {"quantity": "a", "value": 5.431, "conditions": "at an unlisted temperature", "source": "Nyman et al., Journal of the American Chemical Society, 2009; COD 4104917"}], "calculated": {"the local density approximation": [{"method": "LDA", "program": "our DFT code", "values": {"volume": 19.7, "a": 5.402}, "minus_measured": {"volume": -0.32, "a": -0.029}, "volume_above_measured_percent": -1.6, "vCPU_hours": 0.0089, "longest_run": "Our DFT code, LDA relaxation (2 atoms, 8×8×8 k-mesh, 4 steps): 2 s on 4 vCPUs (Intel Xeon)"}], "GGAs": [{"method": "AM05", "program": "VASP 6.6.1", "values": {"volume": 20.11, "a": 5.439}, "minus_measured": {"volume": 0.09, "a": 0.008}, "volume_above_measured_percent": 0.4}, {"method": "BLYP", "program": "our DFT code", "values": {"volume": 21.17, "a": 5.533}, "minus_measured": {"volume": 1.15, "a": 0.102}, "volume_above_measured_percent": 5.7, "vCPU_hours": 0.01, "longest_run": "Our DFT code, BLYP single point with band energies (2 atoms, 8×8×8 k-mesh, bands at 109 k-points): 2 s on 4 vCPUs (Intel Xeon)"}, {"method": "PBE", "program": "VASP 6.6.1", "values": {"volume": 20.47, "a": 5.471}, "minus_measured": {"volume": 0.45, "a": 0.04}, "volume_above_measured_percent": 2.2}, {"method": "PBE", "program": "our DFT code", "values": {"volume": 20.46, "a": 5.47}, "minus_measured": {"volume": 0.44, "a": 0.039}, "volume_above_measured_percent": 2.2, "vCPU_hours": 0.0078, "longest_run": "Our DFT code, PBE relaxation (2 atoms, 432 k-points, 4 steps): 2 s on 4 vCPUs (Intel Xeon)"}, {"method": "PBEsol", "program": "our DFT code", "values": {"volume": 20.05, "a": 5.434}, "minus_measured": {"volume": 0.03, "a": 0.003}, "volume_above_measured_percent": 0.1, "vCPU_hours": 0.01, "longest_run": "Our DFT code, PBEsol single point with band energies (2 atoms, 8×8×8 k-mesh, bands at 12 k-points): 4 s on 4 vCPUs (Intel Xeon)"}, {"method": "PBEsol", "program": "VASP 6.6.1", "values": {"volume": 20.09, "a": 5.437}, "minus_measured": {"volume": 0.07, "a": 0.006}, "volume_above_measured_percent": 0.3}, {"method": "revPBE", "program": "our DFT code", "values": {"volume": 20.72, "a": 5.493}, "minus_measured": {"volume": 0.7, "a": 0.062}, "volume_above_measured_percent": 3.5, "vCPU_hours": 0.0078, "longest_run": "Our DFT code, revPBE single point (2 atoms, 1,024 k-points): 2 s on 4 vCPUs (Intel Xeon)"}, {"method": "RPBE", "program": "our DFT code", "values": {"volume": 20.82, "a": 5.502}, "minus_measured": {"volume": 0.8, "a": 0.071}, "volume_above_measured_percent": 4.0, "vCPU_hours": 0.0089, "longest_run": "Our DFT code, RPBE relaxation (2 atoms, 432 k-points, 5 steps): 2 s on 4 vCPUs (Intel Xeon)"}, {"method": "PBEsol, at 300 K with vibrations, on the crystal relaxed again in that", "program": "Our DFT code; the learned potential PET-OMAD; the learned potential PET-MAD; the learned potential PET-OMat", "relaxed_again_from": "r²SCAN", "calculation": "quasi-harmonic phonons", "notes": ["Learned potentials only chose its wavevectors and screened its stability."], "values": {"volume": 20.16}, "details": {"volume": "and 20.05 without them"}, "minus_measured": {"volume": 0.14}, "vCPU_hours": 0.96, "longest_run": "Our DFT code, PBEsol single point (12 atoms, 294 k-points): 16 s on 16 vCPUs (Intel Xeon)"}], "GGAs with dispersion forces": [{"method": "BEEF-vdW", "program": "VASP 6.6.1", "values": {"volume": 20.35, "a": 5.46}, "minus_measured": {"volume": 0.33, "a": 0.029}, "volume_above_measured_percent": 1.6}, {"method": "optB86b-vdW", "program": "VASP 6.6.1", "values": {"volume": 20.31, "a": 5.457}, "minus_measured": {"volume": 0.29, "a": 0.026}, "volume_above_measured_percent": 1.4}, {"method": "optB88-vdW", "program": "VASP 6.6.1", "values": {"volume": 20.46, "a": 5.47}, "minus_measured": {"volume": 0.44, "a": 0.039}, "volume_above_measured_percent": 2.2}, {"method": "PBE+D3", "program": "our DFT code", "values": {"volume": 19.92, "a": 5.421}, "minus_measured": {"volume": -0.1, "a": -0.01}, "volume_above_measured_percent": -0.5, "vCPU_hours": 0.013, "longest_run": "Our DFT code, PBE+D3 relaxation (2 atoms, 432 k-points, 4 steps): 7 s on 4 vCPUs (Intel Xeon)"}, {"method": "rev-vdW-DF2", "program": "VASP 6.6.1", "values": {"volume": 20.31, "a": 5.457}, "minus_measured": {"volume": 0.29, "a": 0.026}, "volume_above_measured_percent": 1.4}, {"method": "revPBE+D3", "program": "our DFT code", "caution": "Some of these results are doubtful; see the notes after them.", "values": {"volume": 19.62, "a": 5.394}, "minus_measured": {"volume": -0.4, "a": -0.037}, "volume_above_measured_percent": -2.0, "vCPU_hours": 0.013, "longest_run": "Our DFT code, revPBE+D3 relaxation (2 atoms, 432 k-points, 5 steps): 5 s on 4 vCPUs (Intel Xeon)", "notes_on_the_results": {"notes": ["D3's coefficients change steeply with this crystal's size, which may have given it a false cell, energy, modulus or magnetic order."]}}, {"method": "rVV10", "program": "VASP 6.6.1", "values": {"volume": 20.69, "a": 5.49}, "minus_measured": {"volume": 0.67, "a": 0.059}, "volume_above_measured_percent": 3.3}, {"method": "vdW-DF-cx", "program": "VASP 6.6.1", "values": {"volume": 20.21, "a": 5.448}, "minus_measured": {"volume": 0.19, "a": 0.017}, "volume_above_measured_percent": 0.9}, {"method": "vdW-DF2", "program": "VASP 6.6.1", "values": {"volume": 21.22, "a": 5.537}, "minus_measured": {"volume": 1.2, "a": 0.106}, "volume_above_measured_percent": 6.0}, {"method": "vdW-DF3-opt2", "program": "VASP 6.6.1", "values": {"volume": 20.25, "a": 5.451}, "minus_measured": {"volume": 0.23, "a": 0.02}, "volume_above_measured_percent": 1.1}], "meta-GGAs": [{"method": "LAK", "program": "VASP 6.6.1", "values": {"volume": 20.41, "a": 5.466}, "minus_measured": {"volume": 0.39, "a": 0.035}, "volume_above_measured_percent": 1.9}, {"method": "MS2", "program": "VASP 6.6.1", "values": {"volume": 20.05, "a": 5.434}, "minus_measured": {"volume": 0.03, "a": 0.003}, "volume_above_measured_percent": 0.1}, {"method": "OFR2", "program": "VASP 6.6.1", "values": {"volume": 20.0, "a": 5.429}, "minus_measured": {"volume": -0.02, "a": -0.002}, "volume_above_measured_percent": -0.1}, {"method": "revTPSS", "program": "VASP 6.6.1", "values": {"volume": 20.13, "a": 5.44}, "minus_measured": {"volume": 0.11, "a": 0.009}, "volume_above_measured_percent": 0.5}, {"method": "r²SCAN", "program": "our DFT code", "values": {"volume": 20.17, "a": 5.444}, "minus_measured": {"volume": 0.15, "a": 0.013}, "volume_above_measured_percent": 0.7, "vCPU_hours": 0.0067, "longest_run": "Our DFT code, r²SCAN relaxation (2 atoms, 432 k-points, 3 steps): 2 s on 4 vCPUs (Intel Xeon)"}, {"method": "r²SCAN", "program": "VASP 6.6.1", "values": {"volume": 20.13, "a": 5.441}, "minus_measured": {"volume": 0.11, "a": 0.01}, "volume_above_measured_percent": 0.5}, {"method": "r²SCAN", "program": "ABINIT 10.8.3", "values": {"volume": 20.16, "a": 5.443}, "minus_measured": {"volume": 0.14, "a": 0.012}, "volume_above_measured_percent": 0.7}, {"method": "r²SCAN+D3", "program": "our DFT code", "values": {"volume": 19.95, "a": 5.424}, "minus_measured": {"volume": -0.07, "a": -0.007}, "volume_above_measured_percent": -0.4, "vCPU_hours": 0.013, "longest_run": "Our DFT code, r²SCAN+D3 single point (2 atoms, 6×6×6 k-mesh, spin-polarised): 5 s on 4 vCPUs (Intel Xeon)"}, {"method": "r²SCAN+D4", "program": "our DFT code", "values": {"volume": 20.0, "a": 5.429}, "minus_measured": {"volume": -0.02, "a": -0.002}, "volume_above_measured_percent": -0.1, "vCPU_hours": 0.011, "longest_run": "Our DFT code, r²SCAN+D4 single point with band energies (2 atoms, 8×8×8 k-mesh, bands at 109 k-points): 3 s on 4 vCPUs (Intel Xeon)"}, {"method": "r²SCAN+rVV10", "program": "our DFT code", "values": {"volume": 20.07, "a": 5.436}, "minus_measured": {"volume": 0.05, "a": 0.005}, "volume_above_measured_percent": 0.2, "vCPU_hours": 0.011, "longest_run": "Our DFT code, r²SCAN+rVV10 relaxation (2 atoms, 432 k-points, 4 steps): 3 s on 4 vCPUs (Intel Xeon)"}, {"method": "r²SCAN-L", "program": "VASP 6.6.1", "values": {"volume": 19.98, "a": 5.427}, "minus_measured": {"volume": -0.04, "a": -0.004}, "volume_above_measured_percent": -0.2}, {"method": "SCAN", "program": "VASP 6.6.1", "values": {"volume": 20.0, "a": 5.429}, "minus_measured": {"volume": -0.02, "a": -0.002}, "volume_above_measured_percent": -0.1}, {"method": "r²SCAN, at 300 K with vibrations", "program": "Our DFT code; the learned potential PET-OMAD; the learned potential PET-MAD; the learned potential PET-OMat", "structure_from": "r²SCAN", "calculation": "quasi-harmonic phonons", "notes": ["Learned potentials only chose its wavevectors and screened its stability."], "values": {"volume": 20.29}, "details": {"volume": "and 20.17 without them"}, "minus_measured": {"volume": 0.27}, "vCPU_hours": 2.1, "longest_run": "Our DFT code, r²SCAN single point (12 atoms, 216 k-points): 48 s on 16 vCPUs (Intel Xeon)"}], "hybrid functionals": [{"method": "B3LYP", "program": "our DFT code", "values": {"volume": 20.64, "a": 5.486}, "minus_measured": {"volume": 0.62, "a": 0.055}, "volume_above_measured_percent": 3.1, "vCPU_hours": 0.11, "longest_run": "Our DFT code, B3LYP relaxation (2 atoms, 6×6×6 k-mesh, 4 steps): 16 s on 16 vCPUs (Intel Xeon)"}, {"method": "HSE06", "program": "our DFT code", "values": {"volume": 20.14, "a": 5.441}, "minus_measured": {"volume": 0.12, "a": 0.01}, "volume_above_measured_percent": 0.6, "vCPU_hours": 0.047, "longest_run": "Our DFT code, HSE06 relaxation (2 atoms, 6×6×6 k-mesh, 3 steps): 4 s on 16 vCPUs (Intel Xeon)"}, {"method": "HSE06", "program": "VASP 6.6.1", "values": {"volume": 20.09, "a": 5.437}, "minus_measured": {"volume": 0.07, "a": 0.006}, "volume_above_measured_percent": 0.3}, {"method": "HSE06+D3", "program": "our DFT code", "values": {"volume": 19.57, "a": 5.39}, "minus_measured": {"volume": -0.45, "a": -0.041}, "volume_above_measured_percent": -2.2, "vCPU_hours": 0.21, "longest_run": "Our DFT code, HSE06+D3 relaxation (2 atoms, 6×6×6 k-mesh, 4 steps): 37 s on 16 vCPUs (Intel Xeon)"}, {"method": "HSEsol", "program": "our DFT code", "values": {"volume": 19.88, "a": 5.418}, "minus_measured": {"volume": -0.14, "a": -0.013}, "volume_above_measured_percent": -0.7, "vCPU_hours": 0.053, "longest_run": "Our DFT code, HSEsol relaxation (2 atoms, 6×6×6 k-mesh, 4 steps): 6 s on 16 vCPUs (Intel Xeon)"}, {"method": "PBE0", "program": "our DFT code", "values": {"volume": 20.11, "a": 5.439}, "minus_measured": {"volume": 0.09, "a": 0.008}, "volume_above_measured_percent": 0.4, "vCPU_hours": 0.13, "longest_run": "Our DFT code, PBE0 relaxation (2 atoms, 6×6×6 k-mesh, 3 steps): 20 s on 16 vCPUs (Intel Xeon)"}, {"method": "r²SCAN0", "program": "our DFT code", "values": {"volume": 19.98, "a": 5.427}, "minus_measured": {"volume": -0.04, "a": -0.004}, "volume_above_measured_percent": -0.2, "vCPU_hours": 0.18, "longest_run": "Our DFT code, r²SCAN0 single point with band energies (2 atoms, 7×7×7 k-mesh, bands at 2 k-points): 18 s on 16 vCPUs (Intel Xeon)"}, {"method": "r²SCANh", "program": "our DFT code", "values": {"volume": 20.11, "a": 5.439}, "minus_measured": {"volume": 0.09, "a": 0.008}, "volume_above_measured_percent": 0.4, "vCPU_hours": 0.063, "longest_run": "Our DFT code, r²SCANh relaxation (2 atoms, 6×6×6 k-mesh, 3 steps): 5 s on 16 vCPUs (Intel Xeon)"}], "quantum Monte Carlo and coupled clusters": [{"method": "AFQMC", "program": "Our DFT code; VASP 6.6.1", "structure_from": "r²SCAN", "calculation": "AFQMC on the volume", "qualified_as": {"volume": "in a supercell of 8 atoms, carried to the infinite crystal by the RPA"}, "uncertainty_of_the_calculation": {"volume": 0.21}, "notes": ["Our DFT code calculated the energy by auxiliary-field quantum Monte Carlo (AFQMC) at 18.25, 20.17 and 22.29 Å³ per atom, in a supercell of 8 atoms at one k-point, with a basis made from PBEsol's orbitals. VASP carried it to the infinite crystal by the random-phase approximation (RPA) on Hartree–Fock orbitals."], "values": {"volume": 20.05}, "minus_measured": {"volume": 0.03}}]}}